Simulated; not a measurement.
{"formula": "Ca", "space_group": "Fm-3m", "property": "formation and cohesive energy", "units": {"cohesive energy": "eV per atom"}, "notes": ["A measured cohesive energy includes spin–orbit coupling, which usually lowers it, and which matters only with heavier elements. Zero-point motion, which a calculated one leaves out, lowers it too, unless that has been taken out.", "The measured volume is a single paper's, mostly at room temperature, and other papers' can differ from it by 1 or 2%.", "The starting structure is a measured one from the Crystallography Open Database, with 1 atom in the primitive cell.", "A method without structure_from relaxed the crystal itself. Its time sums all of its runs on this crystal, with any search of magnetic orders. A method with structure_from starts from that ground state, whose runs its time leaves out, and so does one with relaxed_again_from, which then relaxes the crystal by its own method. Runs on elements and free atoms, which many crystals share, are mostly left out too. Machines differ, so like runs' times can differ severalfold. K-points are counted before symmetry."], "measured": [{"quantity": "cohesive energy", "value": 1.87, "conditions": "with the zero-point energy taken out", "source": "quoted by Jana and Śmiga, arXiv:2611.38481, 2026"}], "calculated": {"meta-GGAs": [{"method": "r²SCAN", "program": "our DFT code", "values": {"cohesive energy": 2.08}, "minus_measured": {"cohesive energy": 0.21}, "volume_above_measured_percent": -1.1, "magnetic_order": "none", "vCPU_hours": 0.018, "longest_run": "Our DFT code, r²SCAN relaxation (1 atom, 13×13×13 k-mesh, spin-polarised, 2 steps): 5 s on 4 vCPUs (AMD EPYC)"}, {"method": "r²SCAN", "program": "VASP 6.6.1", "values": {"cohesive energy": 2.09}, "minus_measured": {"cohesive energy": 0.22}, "volume_above_measured_percent": -1.3, "magnetic_order": "none"}, {"method": "r²SCAN+rVV10", "program": "our DFT code", "values": {"cohesive energy": 2.21}, "minus_measured": {"cohesive energy": 0.34}, "volume_above_measured_percent": -2.2, "magnetic_order": "none", "vCPU_hours": 0.04, "longest_run": "Our DFT code, r²SCAN+rVV10 relaxation (1 atom, 13×13×13 k-mesh, spin-polarised, 4 steps): 13 s on 4 vCPUs (AMD EPYC)"}]}}